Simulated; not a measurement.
{"formula": "Ni3(BO3)2", "space_group": "Pnnm", "property": "cell", "units": {"volume": "Å³ per atom", "a": "Å", "b": "Å", "c": "Å"}, "notes": ["The measured volume is a single paper's, mostly at room temperature, and other papers' can differ from it by 1 or 2%.", "A calculated cell leaves out zero-point and thermal expansion, unless its method names them.", "The starting structure is a measured one from the Crystallography Open Database, with 22 atoms in the primitive cell.", "The ground states with a U are in r²SCAN+U (U = 2.4 eV on Ni) and PBE+U (U = 6.2 eV on Ni).", "Each ground state has the lowest of a few collinear magnetic orders, which needn't be the real crystal's.", "A method without structure_from relaxed the crystal itself. Its time sums all of its runs on this crystal, with any search of magnetic orders. A method with structure_from starts from that ground state, whose runs its time leaves out, and so does one with relaxed_again_from, which then relaxes the crystal by its own method. Runs on elements and free atoms, which many crystals share, are mostly left out too. Machines differ, so like runs' times can differ severalfold. K-points are counted before symmetry."], "caution": "Some of these results are doubtful; see the notes after them.", "measured": [{"quantity": "volume", "value": 9.07, "conditions": "at an unlisted temperature", "source": "Zeitschrift für Kristallographie 166, 129, 1984; COD 9011451"}, {"quantity": "a", "value": 4.459, "conditions": "at an unlisted temperature", "source": "Zeitschrift für Kristallographie 166, 129, 1984; COD 9011451"}, {"quantity": "b", "value": 5.396, "conditions": "at an unlisted temperature", "source": "Zeitschrift für Kristallographie 166, 129, 1984; COD 9011451"}, {"quantity": "c", "value": 8.297, "conditions": "at an unlisted temperature", "source": "Zeitschrift für Kristallographie 166, 129, 1984; COD 9011451"}], "calculated": {"the local density approximation": [{"method": "LDA", "program": "dft", "values": {"volume": 8.51, "a": 4.361, "b": 5.289, "c": 8.116}, "minus_measured": {"volume": -0.56, "a": -0.098, "b": -0.107, "c": -0.181}, "volume_above_measured_percent": -6.2, "magnetic_order": "antiferromagnetic", "vCPU_hours": 5.5, "longest_run": "LDA relaxation (44 atoms, 48 k-points, spin-polarised, 9 steps): 3.5 min on 16 vCPUs (Intel Xeon)"}], "GGAs": [{"method": "BLYP", "program": "dft", "values": {"volume": 9.65, "a": 4.517, "b": 5.565, "c": 8.446}, "minus_measured": {"volume": 0.58, "a": 0.058, "b": 0.169, "c": 0.149}, "volume_above_measured_percent": 6.3, "magnetic_order": "antiferromagnetic", "vCPU_hours": 4.3, "longest_run": "BLYP relaxation (44 atoms, 96 k-points, spin-polarised, 6 steps): 3.8 min on 16 vCPUs (Intel Xeon)"}, {"method": "PBE", "program": "dft", "values": {"volume": 9.29, "a": 4.471, "b": 5.473, "c": 8.356}, "minus_measured": {"volume": 0.22, "a": 0.012, "b": 0.077, "c": 0.059}, "volume_above_measured_percent": 2.4, "magnetic_order": "antiferromagnetic", "vCPU_hours": 4.5, "longest_run": "PBE relaxation (44 atoms, 120 k-points, spin-polarised, 5 steps): 4.6 min on 16 vCPUs (AMD EPYC)"}, {"method": "PBEsol", "program": "dft", "values": {"volume": 8.86, "a": 4.413, "b": 5.365, "c": 8.23}, "minus_measured": {"volume": -0.21, "a": -0.046, "b": -0.031, "c": -0.067}, "volume_above_measured_percent": -2.4, "magnetic_order": "antiferromagnetic", "vCPU_hours": 4.2, "longest_run": "PBEsol single point with band energies (44 atoms, 120 k-points, bands at 115 k-points, spin-polarised): 3.5 min on 16 vCPUs (Intel Xeon)"}, {"method": "revPBE", "program": "dft", "values": {"volume": 9.55, "a": 4.504, "b": 5.531, "c": 8.431}, "minus_measured": {"volume": 0.48, "a": 0.045, "b": 0.135, "c": 0.134}, "volume_above_measured_percent": 5.2, "magnetic_order": "antiferromagnetic", "vCPU_hours": 4.9, "longest_run": "revPBE relaxation (44 atoms, 96 k-points, spin-polarised, 6 steps): 3.4 min on 16 vCPUs (AMD EPYC)"}, {"method": "RPBE", "program": "dft", "values": {"volume": 9.64, "a": 4.517, "b": 5.554, "c": 8.459}, "minus_measured": {"volume": 0.57, "a": 0.058, "b": 0.158, "c": 0.162}, "volume_above_measured_percent": 6.3, "magnetic_order": "antiferromagnetic", "vCPU_hours": 3.7, "longest_run": "RPBE single point (44 atoms, 36 k-points, spin-polarised, light settings): 3.0 min on 4 vCPUs (Intel Xeon)"}], "GGAs with dispersion forces": [{"method": "PBE+D3", "program": "dft", "caution": "Some of these results are doubtful; see the notes after them.", "values": {"volume": 9.12, "a": 4.458, "b": 5.427, "c": 8.294}, "minus_measured": {"volume": 0.05, "a": -0.001, "b": 0.031, "c": -0.003}, "volume_above_measured_percent": 0.5, "magnetic_order": "antiferromagnetic", "vCPU_hours": 3.8, "longest_run": "PBE+D3 single point (44 atoms, 36 k-points, spin-polarised, light settings): 2.4 min on 4 vCPUs (AMD EPYC)"}, {"method": "revPBE+D3", "program": "dft", "caution": "Some of these results are doubtful; see the notes after them.", "values": {"volume": 9.18, "a": 4.474, "b": 5.433, "c": 8.305}, "minus_measured": {"volume": 0.11, "a": 0.015, "b": 0.037, "c": 0.008}, "volume_above_measured_percent": 1.1, "magnetic_order": "antiferromagnetic", "vCPU_hours": 4.0, "longest_run": "revPBE+D3 single point (44 atoms, 36 k-points, spin-polarised, light settings): 3.0 min on 4 vCPUs (Intel Xeon)"}], "meta-GGAs": [{"method": "r²SCAN", "program": "dft", "values": {"volume": 9.03, "a": 4.449, "b": 5.398, "c": 8.276}, "minus_measured": {"volume": -0.04, "a": -0.01, "b": 0.002, "c": -0.021}, "volume_above_measured_percent": -0.4, "magnetic_order": "antiferromagnetic", "vCPU_hours": 4.2, "longest_run": "r²SCAN relaxation (44 atoms, 120 k-points, spin-polarised, 4 steps): 3.6 min on 16 vCPUs (Intel Xeon)"}, {"method": "r²SCAN+D3", "program": "dft", "caution": "Some of these results are doubtful; see the notes after them.", "values": {"volume": 8.97, "a": 4.445, "b": 5.38, "c": 8.248}, "minus_measured": {"volume": -0.1, "a": -0.014, "b": -0.016, "c": -0.049}, "volume_above_measured_percent": -1.2, "magnetic_order": "antiferromagnetic", "vCPU_hours": 4.4, "longest_run": "r²SCAN+D3 relaxation (44 atoms, 120 k-points, spin-polarised, 4 steps): 2.0 min on 16 vCPUs (AMD EPYC)"}, {"method": "r²SCAN+D4", "program": "dft", "values": {"volume": 9.02, "a": 4.457, "b": 5.403, "c": 8.243}, "minus_measured": {"volume": -0.05, "a": -0.002, "b": 0.007, "c": -0.054}, "volume_above_measured_percent": -0.6, "magnetic_order": "antiferromagnetic", "vCPU_hours": 4.1, "longest_run": "r²SCAN+D4 relaxation (44 atoms, 120 k-points, spin-polarised, 7 steps): 3.3 min on 16 vCPUs (AMD EPYC)"}, {"method": "r²SCAN+rVV10", "program": "dft", "values": {"volume": 8.95, "a": 4.44, "b": 5.375, "c": 8.247}, "minus_measured": {"volume": -0.12, "a": -0.019, "b": -0.021, "c": -0.05}, "volume_above_measured_percent": -1.4, "magnetic_order": "antiferromagnetic", "vCPU_hours": 5.2, "longest_run": "r²SCAN+rVV10 relaxation (44 atoms, 120 k-points, spin-polarised, 4 steps): 3.6 min on 16 vCPUs (AMD EPYC)"}], "functionals with a Hubbard U": [{"method": "PBE+U", "program": "dft", "values": {"volume": 9.54, "a": 4.521, "b": 5.497, "c": 8.445}, "minus_measured": {"volume": 0.47, "a": 0.062, "b": 0.101, "c": 0.148}, "volume_above_measured_percent": 5.1, "magnetic_order": "antiferromagnetic", "vCPU_hours": 2.9, "longest_run": "PBE+U single point (44 atoms, 16 k-points, spin-polarised, light settings): 1.7 min on 4 vCPUs (AMD EPYC)"}, {"method": "r²SCAN+U", "program": "dft", "values": {"volume": 9.13, "a": 4.467, "b": 5.408, "c": 8.312}, "minus_measured": {"volume": 0.06, "a": 0.008, "b": 0.012, "c": 0.015}, "volume_above_measured_percent": 0.6, "magnetic_order": "antiferromagnetic", "vCPU_hours": 2.3, "H100_GPU_hours": 0.018, "longest_run": "r²SCAN+U single point with band energies (44 atoms, 120 k-points, bands at 40 k-points, spin-polarised): 89 s on 16 vCPUs (AMD EPYC)"}], "hybrid functionals": [{"method": "B3LYP", "program": "dft", "values": {"volume": 9.37, "a": 4.486, "b": 5.483, "c": 8.377}, "minus_measured": {"volume": 0.3, "a": 0.027, "b": 0.087, "c": 0.08}, "volume_above_measured_percent": 3.2, "magnetic_order": "antiferromagnetic", "vCPU_hours": 31, "longest_run": "B3LYP relaxation (44 atoms, 24 k-points, spin-polarised, 6 steps): 20 min on 32 vCPUs (AMD EPYC)"}, {"method": "HSE06", "program": "dft", "values": {"volume": 9.1, "a": 4.454, "b": 5.409, "c": 8.312}, "minus_measured": {"volume": 0.03, "a": -0.005, "b": 0.013, "c": 0.015}, "volume_above_measured_percent": 0.3, "magnetic_order": "antiferromagnetic", "vCPU_hours": 35, "longest_run": "HSE06 relaxation (44 atoms, 24 k-points, spin-polarised, 5 steps): 20 min on 32 vCPUs (AMD EPYC)"}, {"method": "HSE06+D3", "program": "dft", "caution": "Some of these results are doubtful; see the notes after them.", "values": {"volume": 8.95, "a": 4.444, "b": 5.368, "c": 8.25}, "minus_measured": {"volume": -0.12, "a": -0.015, "b": -0.028, "c": -0.047}, "volume_above_measured_percent": -1.4, "magnetic_order": "antiferromagnetic", "vCPU_hours": 27, "longest_run": "HSE06+D3 relaxation (44 atoms, 24 k-points, spin-polarised, 5 steps): 16 min on 32 vCPUs (AMD EPYC)"}, {"method": "HSEsol", "program": "dft", "values": {"volume": 8.81, "a": 4.416, "b": 5.335, "c": 8.225}, "minus_measured": {"volume": -0.26, "a": -0.043, "b": -0.061, "c": -0.072}, "volume_above_measured_percent": -2.9, "magnetic_order": "antiferromagnetic", "vCPU_hours": 28, "longest_run": "HSEsol relaxation (44 atoms, 24 k-points, spin-polarised, 5 steps): 16 min on 32 vCPUs (AMD EPYC)"}, {"method": "PBE0", "program": "dft", "values": {"volume": 9.09, "a": 4.453, "b": 5.407, "c": 8.308}, "minus_measured": {"volume": 0.02, "a": -0.006, "b": 0.011, "c": 0.011}, "volume_above_measured_percent": 0.2, "magnetic_order": "antiferromagnetic", "vCPU_hours": 31, "longest_run": "PBE0 relaxation (44 atoms, 24 k-points, spin-polarised, 5 steps): 18 min on 32 vCPUs (AMD EPYC)"}, {"method": "r²SCAN0", "program": "dft", "values": {"volume": 8.96, "a": 4.442, "b": 5.374, "c": 8.263}, "minus_measured": {"volume": -0.11, "a": -0.017, "b": -0.022, "c": -0.034}, "volume_above_measured_percent": -1.2, "magnetic_order": "antiferromagnetic", "vCPU_hours": 30, "longest_run": "r²SCAN0 relaxation (44 atoms, 24 k-points, spin-polarised, 5 steps): 14 min on 32 vCPUs (AMD EPYC)"}, {"method": "r²SCANh", "program": "dft", "values": {"volume": 9.01, "a": 4.447, "b": 5.387, "c": 8.271}, "minus_measured": {"volume": -0.06, "a": -0.012, "b": -0.009, "c": -0.026}, "volume_above_measured_percent": -0.8, "magnetic_order": "antiferromagnetic", "vCPU_hours": 28, "longest_run": "r²SCANh single point with band energies (44 atoms, 24 k-points, bands at 5 k-points, spin-polarised): 13 min on 32 vCPUs (Intel Xeon)"}]}, "notes_on_the_results": {"notes_on_several_methods": [{"methods": ["PBE+D3", "revPBE+D3", "r²SCAN+D3", "HSE06+D3"], "note": "D3's coefficients change steeply with this crystal's size, which may have given it a false cell, energy, modulus or magnetic order."}]}}